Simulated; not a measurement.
{"formula": "K2Si2O5", "space_group": "Cc", "property": "cell", "units": {"volume": "Å³ per atom", "a": "Å", "b": "Å", "c": "Å", "β": "degrees"}, "notes": ["The measured volume is a single paper's, mostly at room temperature, and other papers' can differ from it by 1 or 2%.", "A calculated cell leaves out zero-point and thermal expansion, unless its method names them.", "The starting structure is a measured one from the Crystallography Open Database, with 54 atoms in the primitive cell.", "The measured cell has been carried to the calculated one's setting, which needn't be its paper's.", "A method without structure_from relaxed the crystal itself. Its time sums all of its runs on this crystal, with any search of magnetic orders. A method with structure_from starts from that ground state, whose runs its time leaves out, and so does one with relaxed_again_from, which then relaxes the crystal by its own method. Runs on elements and free atoms, which many crystals share, are mostly left out too. Machines differ, so like runs' times can differ severalfold. K-points are counted before symmetry."], "caution": "Some of these results are doubtful; see the notes after them.", "measured": [{"quantity": "volume", "value": 15.15, "conditions": "at 150 K", "source": "Acta Crystallographica B, 1998; COD 2003026"}, {"quantity": "a", "value": 16.322, "conditions": "at 150 K", "source": "Acta Crystallographica B, 1998; COD 2003026"}, {"quantity": "b", "value": 11.243, "conditions": "at 150 K", "source": "Acta Crystallographica B, 1998; COD 2003026"}, {"quantity": "c", "value": 9.919, "conditions": "at 150 K", "source": "Acta Crystallographica B, 1998; COD 2003026"}, {"quantity": "β", "value": 115.97, "conditions": "at 150 K", "source": "Acta Crystallographica B, 1998; COD 2003026"}], "calculated": {"learned potentials": [{"method": "MACE-MPA-0 (a learned potential that was trained on PBE), at its own relaxed structure and not DFT's", "program": "UPET 0.3.1; MACE 0.3.16; ASE 3.30", "calculation": "a look by learned potentials", "values": {"volume": 16.09}, "minus_measured": {"volume": 0.94}, "vCPU_hours": 1.0, "longest_run": "The learned potentials MACE-MPA-0, PET-MAD, PET-OMat and PET-OMATPES, relaxation in each (72 atoms): 2.2 min on 4 vCPUs (AMD EPYC)", "time_is_shared_with": ["PET-MAD", "PET-OMATPES", "PET-OMat"]}, {"method": "PET-MAD (a learned potential that was trained on r²SCAN), at its own relaxed structure and not DFT's", "program": "UPET 0.3.1; MACE 0.3.16; ASE 3.30", "calculation": "a look by learned potentials", "values": {"volume": 15.28}, "minus_measured": {"volume": 0.13}, "vCPU_hours": 1.0, "longest_run": "The learned potentials MACE-MPA-0, PET-MAD, PET-OMat and PET-OMATPES, relaxation in each (72 atoms): 2.2 min on 4 vCPUs (AMD EPYC)", "time_is_shared_with": ["PET-OMATPES", "PET-OMat", "MACE-MPA-0"]}, {"method": "PET-OMat (a learned potential that was trained on PBE), at its own relaxed structure and not DFT's", "program": "UPET 0.3.1; MACE 0.3.16; ASE 3.30", "calculation": "a look by learned potentials", "values": {"volume": 16.07}, "minus_measured": {"volume": 0.92}, "vCPU_hours": 1.0, "longest_run": "The learned potentials MACE-MPA-0, PET-MAD, PET-OMat and PET-OMATPES, relaxation in each (72 atoms): 2.2 min on 4 vCPUs (AMD EPYC)", "time_is_shared_with": ["PET-MAD", "PET-OMATPES", "MACE-MPA-0"]}, {"method": "PET-OMATPES (a learned potential that was trained on r²SCAN), at its own relaxed structure and not DFT's", "program": "UPET 0.3.1; MACE 0.3.16; ASE 3.30", "calculation": "a look by learned potentials", "values": {"volume": 15.26}, "minus_measured": {"volume": 0.11}, "vCPU_hours": 1.0, "longest_run": "The learned potentials MACE-MPA-0, PET-MAD, PET-OMat and PET-OMATPES, relaxation in each (72 atoms): 2.2 min on 4 vCPUs (AMD EPYC)", "time_is_shared_with": ["PET-MAD", "PET-OMat", "MACE-MPA-0"]}], "the local density approximation": [{"method": "LDA", "program": "our DFT code", "values": {"volume": 14.59, "a": 16.245, "b": 11.053, "c": 9.816, "β": 116.59}, "minus_measured": {"volume": -0.56, "a": -0.077, "b": -0.19, "c": -0.103, "β": 0.62}, "volume_above_measured_percent": -3.7, "vCPU_hours": 0.76, "longest_run": "Our DFT code, LDA single point with band energies (54 atoms, 12 k-points, bands at 58 k-points): 65 s on 16 vCPUs (AMD EPYC)"}], "GGAs": [{"method": "AM05", "program": "VASP 6.6.1", "values": {"volume": 15.78, "a": 16.748, "b": 11.325, "c": 10.066, "β": 116.8}, "minus_measured": {"volume": 0.63, "a": 0.426, "b": 0.082, "c": 0.147, "β": 0.83}, "volume_above_measured_percent": 4.1}, {"method": "BLYP", "program": "our DFT code", "caution": "Some of these results are doubtful; see the notes after them.", "values": {"volume": 16.54, "a": 17.048, "b": 11.505, "c": 10.217, "β": 116.92}, "minus_measured": {"volume": 1.39, "a": 0.726, "b": 0.262, "c": 0.298, "β": 0.95}, "volume_above_measured_percent": 9.2, "vCPU_hours": 1.4, "longest_run": "Our DFT code, BLYP single point with band energies (54 atoms, 12 k-points, bands at 47 k-points): 2.3 min on 16 vCPUs (Intel Xeon)"}, {"method": "PBE", "program": "VASP 6.6.1", "values": {"volume": 16.05, "a": 16.81, "b": 11.399, "c": 10.122, "β": 116.64}, "minus_measured": {"volume": 0.9, "a": 0.488, "b": 0.156, "c": 0.203, "β": 0.67}, "volume_above_measured_percent": 5.9}, {"method": "PBE", "program": "our DFT code", "values": {"volume": 16.07, "a": 16.819, "b": 11.404, "c": 10.127, "β": 116.65}, "minus_measured": {"volume": 0.92, "a": 0.497, "b": 0.161, "c": 0.208, "β": 0.68}, "volume_above_measured_percent": 6.1, "vCPU_hours": 1.3, "longest_run": "Our DFT code, PBE single point with band energies (54 atoms, 12 k-points, bands at 47 k-points): 2.3 min on 16 vCPUs (Intel Xeon)"}, {"method": "PBEsol", "program": "our DFT code", "values": {"volume": 15.4, "a": 16.577, "b": 11.244, "c": 9.988, "β": 116.67}, "minus_measured": {"volume": 0.25, "a": 0.255, "b": 0.001, "c": 0.069, "β": 0.7}, "volume_above_measured_percent": 1.7, "vCPU_hours": 1.1, "longest_run": "Our DFT code, PBEsol single point (54 atoms, 48 k-points): 87 s on 16 vCPUs (Intel Xeon)"}, {"method": "PBEsol", "program": "VASP 6.6.1", "values": {"volume": 15.41, "a": 16.578, "b": 11.247, "c": 9.99, "β": 116.65}, "minus_measured": {"volume": 0.26, "a": 0.256, "b": 0.004, "c": 0.071, "β": 0.68}, "volume_above_measured_percent": 1.7}, {"method": "revPBE", "program": "our DFT code", "caution": "Some of these results are doubtful; see the notes after them.", "values": {"volume": 16.75, "a": 17.059, "b": 11.566, "c": 10.261, "β": 116.67}, "minus_measured": {"volume": 1.6, "a": 0.737, "b": 0.323, "c": 0.342, "β": 0.7}, "volume_above_measured_percent": 10.6, "vCPU_hours": 0.83, "longest_run": "Our DFT code, revPBE single point with band energies (54 atoms, 12 k-points, bands at 47 k-points): 56 s on 16 vCPUs (AMD EPYC)"}, {"method": "RPBE", "program": "our DFT code", "caution": "Some of these results are doubtful; see the notes after them.", "values": {"volume": 16.89, "a": 17.09, "b": 11.602, "c": 10.288, "β": 116.61}, "minus_measured": {"volume": 1.74, "a": 0.768, "b": 0.359, "c": 0.369, "β": 0.64}, "volume_above_measured_percent": 11.5, "vCPU_hours": 0.96, "longest_run": "Our DFT code, RPBE single point with band energies (54 atoms, 12 k-points, bands at 37 k-points): 66 s on 16 vCPUs (AMD EPYC)"}], "GGAs with dispersion forces": [{"method": "BEEF-vdW", "program": "VASP 6.6.1", "values": {"volume": 16.03, "a": 16.629, "b": 11.459, "c": 10.102, "β": 115.9}, "minus_measured": {"volume": 0.88, "a": 0.307, "b": 0.216, "c": 0.183, "β": -0.07}, "volume_above_measured_percent": 5.8}, {"method": "optB86b-vdW", "program": "VASP 6.6.1", "values": {"volume": 15.18, "a": 16.233, "b": 11.297, "c": 9.918, "β": 115.63}, "minus_measured": {"volume": 0.03, "a": -0.089, "b": 0.054, "c": -0.001, "β": -0.34}, "volume_above_measured_percent": 0.2}, {"method": "optB88-vdW", "program": "VASP 6.6.1", "values": {"volume": 15.23, "a": 16.258, "b": 11.302, "c": 9.93, "β": 115.67}, "minus_measured": {"volume": 0.08, "a": -0.064, "b": 0.059, "c": 0.011, "β": -0.3}, "volume_above_measured_percent": 0.5}, {"method": "PBE+D3", "program": "our DFT code", "values": {"volume": 15.33, "a": 16.344, "b": 11.305, "c": 9.954, "β": 115.84}, "minus_measured": {"volume": 0.18, "a": 0.022, "b": 0.062, "c": 0.035, "β": -0.13}, "volume_above_measured_percent": 1.2, "vCPU_hours": 1.0, "longest_run": "Our DFT code, PBE+D3 single point with band energies (54 atoms, 12 k-points, bands at 53 k-points): 1.9 min on 16 vCPUs (Intel Xeon)"}, {"method": "rev-vdW-DF2", "program": "VASP 6.6.1", "values": {"volume": 15.3, "a": 16.337, "b": 11.296, "c": 9.951, "β": 115.86}, "minus_measured": {"volume": 0.15, "a": 0.015, "b": 0.053, "c": 0.032, "β": -0.11}, "volume_above_measured_percent": 1.0}, {"method": "revPBE+D3", "program": "our DFT code", "values": {"volume": 15.33, "a": 16.197, "b": 11.372, "c": 9.931, "β": 115.13}, "minus_measured": {"volume": 0.18, "a": -0.125, "b": 0.129, "c": 0.012, "β": -0.84}, "volume_above_measured_percent": 1.2, "vCPU_hours": 1.6, "longest_run": "Our DFT code, revPBE+D3 single point with band energies (54 atoms, 12 k-points, bands at 53 k-points): 3.6 min on 16 vCPUs (Intel Xeon)"}, {"method": "rVV10", "program": "VASP 6.6.1", "values": {"volume": 15.37, "a": 16.35, "b": 11.319, "c": 9.967, "β": 115.84}, "minus_measured": {"volume": 0.22, "a": 0.028, "b": 0.076, "c": 0.048, "β": -0.13}, "volume_above_measured_percent": 1.4}, {"method": "vdW-DF-cx", "program": "VASP 6.6.1", "values": {"volume": 15.27, "a": 16.304, "b": 11.302, "c": 9.938, "β": 115.75}, "minus_measured": {"volume": 0.12, "a": -0.018, "b": 0.059, "c": 0.019, "β": -0.22}, "volume_above_measured_percent": 0.8}, {"method": "vdW-DF2", "program": "VASP 6.6.1", "values": {"volume": 15.94, "a": 16.595, "b": 11.433, "c": 10.086, "β": 115.9}, "minus_measured": {"volume": 0.79, "a": 0.273, "b": 0.19, "c": 0.167, "β": -0.07}, "volume_above_measured_percent": 5.2}, {"method": "vdW-DF3-opt2", "program": "VASP 6.6.1", "values": {"volume": 15.15, "a": 16.271, "b": 11.267, "c": 9.92, "β": 115.84}, "minus_measured": {"volume": 0.0, "a": -0.051, "b": 0.024, "c": 0.001, "β": -0.13}, "volume_above_measured_percent": 0.0}], "meta-GGAs": [{"method": "LAK", "program": "VASP 6.6.1", "values": {"volume": 15.16, "a": 16.344, "b": 11.235, "c": 9.92, "β": 116.02}, "minus_measured": {"volume": 0.01, "a": 0.022, "b": -0.008, "c": 0.001, "β": 0.05}, "volume_above_measured_percent": 0.0}, {"method": "MS2", "program": "VASP 6.6.1", "values": {"volume": 15.34, "a": 16.482, "b": 11.251, "c": 9.964, "β": 116.29}, "minus_measured": {"volume": 0.19, "a": 0.16, "b": 0.008, "c": 0.045, "β": 0.32}, "volume_above_measured_percent": 1.2}, {"method": "revTPSS", "program": "VASP 6.6.1", "values": {"volume": 15.81, "a": 16.73, "b": 11.338, "c": 10.071, "β": 116.66}, "minus_measured": {"volume": 0.66, "a": 0.408, "b": 0.095, "c": 0.152, "β": 0.69}, "volume_above_measured_percent": 4.3}, {"method": "r²SCAN", "program": "our DFT code", "values": {"volume": 15.32, "a": 16.445, "b": 11.258, "c": 9.958, "β": 116.19}, "minus_measured": {"volume": 0.17, "a": 0.123, "b": 0.015, "c": 0.039, "β": 0.22}, "volume_above_measured_percent": 1.1, "vCPU_hours": 1.1, "longest_run": "Our DFT code, r²SCAN single point with band energies (54 atoms, 12 k-points, bands at 58 k-points): 2.9 min on 16 vCPUs (Intel Xeon)"}, {"method": "r²SCAN", "program": "VASP 6.6.1", "values": {"volume": 15.29, "a": 16.424, "b": 11.256, "c": 9.951, "β": 116.15}, "minus_measured": {"volume": 0.14, "a": 0.102, "b": 0.013, "c": 0.032, "β": 0.18}, "volume_above_measured_percent": 0.9}, {"method": "r²SCAN+D3", "program": "our DFT code", "values": {"volume": 14.96, "a": 16.199, "b": 11.221, "c": 9.873, "β": 115.81}, "minus_measured": {"volume": -0.19, "a": -0.123, "b": -0.022, "c": -0.046, "β": -0.16}, "volume_above_measured_percent": -1.3, "vCPU_hours": 1.2, "longest_run": "Our DFT code, r²SCAN+D3 relaxation (54 atoms, 12 k-points, 6 steps): 1.7 min on 16 vCPUs (Intel Xeon)"}, {"method": "r²SCAN+D4", "program": "our DFT code", "values": {"volume": 15.09, "a": 16.293, "b": 11.234, "c": 9.905, "β": 115.96}, "minus_measured": {"volume": -0.06, "a": -0.029, "b": -0.009, "c": -0.014, "β": -0.01}, "volume_above_measured_percent": -0.4, "vCPU_hours": 1.2, "longest_run": "Our DFT code, r²SCAN+D4 single point with band energies (54 atoms, 12 k-points, bands at 53 k-points): 75 s on 16 vCPUs (AMD EPYC)"}, {"method": "r²SCAN+rVV10", "program": "our DFT code", "values": {"volume": 14.93, "a": 16.17, "b": 11.224, "c": 9.866, "β": 115.75}, "minus_measured": {"volume": -0.22, "a": -0.152, "b": -0.019, "c": -0.053, "β": -0.22}, "volume_above_measured_percent": -1.4, "vCPU_hours": 1.1, "longest_run": "Our DFT code, r²SCAN+rVV10 single point with band energies (54 atoms, 12 k-points, bands at 53 k-points): 2.3 min on 16 vCPUs (Intel Xeon)"}, {"method": "SCAN", "program": "VASP 6.6.1", "values": {"volume": 15.13, "a": 16.341, "b": 11.231, "c": 9.917, "β": 116.1}, "minus_measured": {"volume": -0.02, "a": 0.019, "b": -0.012, "c": -0.002, "β": 0.13}, "volume_above_measured_percent": -0.1}], "hybrid functionals": [{"method": "B3LYP", "program": "our DFT code", "caution": "Some of these results are doubtful; see the notes after them.", "values": {"volume": 16.04, "a": 16.865, "b": 11.389, "c": 10.112, "β": 116.88}, "minus_measured": {"volume": 0.89, "a": 0.543, "b": 0.146, "c": 0.193, "β": 0.91}, "volume_above_measured_percent": 5.9, "vCPU_hours": 1.4, "longest_run": "Our DFT code, B3LYP relaxation (54 atoms, 4 k-points, 8 steps): 1.8 min on 16 vCPUs (Intel Xeon)"}, {"method": "HSE06", "program": "our DFT code", "values": {"volume": 15.68, "a": 16.686, "b": 11.31, "c": 10.04, "β": 116.66}, "minus_measured": {"volume": 0.53, "a": 0.364, "b": 0.067, "c": 0.121, "β": 0.69}, "volume_above_measured_percent": 3.5, "vCPU_hours": 1.0, "longest_run": "Our DFT code, r²SCAN single point (54 atoms, 48 k-points): 2.8 min on 4 vCPUs (Intel Xeon Platinum 8259CL)"}, {"method": "HSE06", "program": "VASP 6.6.1", "values": {"volume": 15.63, "a": 16.674, "b": 11.294, "c": 10.032, "β": 116.68}, "minus_measured": {"volume": 0.48, "a": 0.352, "b": 0.051, "c": 0.113, "β": 0.71}, "volume_above_measured_percent": 3.1}, {"method": "HSE06+D3", "program": "our DFT code", "values": {"volume": 14.79, "a": 16.109, "b": 11.188, "c": 9.833, "β": 115.71}, "minus_measured": {"volume": -0.36, "a": -0.213, "b": -0.055, "c": -0.086, "β": -0.26}, "volume_above_measured_percent": -2.4, "vCPU_hours": 1.8, "longest_run": "Our DFT code, HSE06+D3 relaxation (54 atoms, 6 k-points, 5 steps): 51 s on 32 vCPUs (AMD EPYC)"}, {"method": "HSEsol", "program": "our DFT code", "values": {"volume": 15.19, "a": 16.508, "b": 11.19, "c": 9.938, "β": 116.67}, "minus_measured": {"volume": 0.04, "a": 0.186, "b": -0.053, "c": 0.019, "β": 0.7}, "volume_above_measured_percent": 0.2, "vCPU_hours": 7.9, "longest_run": "Our DFT code, HSEsol relaxation (54 atoms, 4 k-points, 10 steps): 22 min on 16 vCPUs (Intel Xeon)"}, {"method": "PBE0", "program": "our DFT code", "values": {"volume": 15.66, "a": 16.677, "b": 11.305, "c": 10.035, "β": 116.66}, "minus_measured": {"volume": 0.51, "a": 0.355, "b": 0.062, "c": 0.116, "β": 0.69}, "volume_above_measured_percent": 3.3, "vCPU_hours": 1.7, "longest_run": "Our DFT code, PBE0 relaxation (54 atoms, 4 k-points, 7 steps): 2.7 min on 16 vCPUs (Intel Xeon)"}, {"method": "r²SCAN0", "program": "our DFT code", "values": {"volume": 15.17, "a": 16.415, "b": 11.213, "c": 9.926, "β": 116.3}, "minus_measured": {"volume": 0.02, "a": 0.093, "b": -0.03, "c": 0.007, "β": 0.33}, "volume_above_measured_percent": 0.1, "vCPU_hours": 1.7, "longest_run": "Our DFT code, r²SCAN0 relaxation (54 atoms, 4 k-points, 6 steps): 2.6 min on 16 vCPUs (Intel Xeon)"}, {"method": "r²SCANh", "program": "our DFT code", "values": {"volume": 15.26, "a": 16.434, "b": 11.242, "c": 9.946, "β": 116.24}, "minus_measured": {"volume": 0.11, "a": 0.112, "b": -0.001, "c": 0.027, "β": 0.27}, "volume_above_measured_percent": 0.7, "vCPU_hours": 2.3, "longest_run": "Our DFT code, r²SCAN single point with band energies (54 atoms, 12 k-points, bands at 58 k-points): 3.9 min on 16 vCPUs (Intel Xeon)"}]}, "without_a_value": [{"methods": ["r²SCAN in ABINIT"], "why": "It gave no result. Our own script stopped ABINIT's run of band energies, because its log had been silent for 30 minutes. But ABINIT logs only the first k-point of such a run, so it was probably still working. That is listed as an error, though the stop was ours."}, {"methods": ["r²SCAN-L in VASP"], "why": "Our set-up doesn't run it."}, {"methods": ["OFR2 in VASP"], "why": "Our set-up doesn't run it."}], "notes_on_the_results": {"notes_on_several_methods": [{"methods": ["BLYP", "revPBE", "RPBE", "B3LYP"], "note": "Its relaxation moved far from the starting structure, so its bonding may differ from the real crystal's."}]}}